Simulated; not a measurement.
{"formula": "RbTi2(PO4)3", "space_group": "R-3c", "property": "cell", "units": {"volume": "Å³ per atom", "a": "Å", "c": "Å"}, "notes": ["The measured volume is a single paper's, mostly at room temperature, and other papers' can differ from it by 1 or 2%.", "A calculated cell leaves out zero-point and thermal expansion, unless its method names them.", "The starting structure is a measured one from the Crystallography Open Database, with 36 atoms in the primitive cell.", "A method without structure_from relaxed the crystal itself. Its time sums all of its runs on this crystal, with any search of magnetic orders. A method with structure_from starts from that ground state, whose runs its time leaves out, and so does one with relaxed_again_from, which then relaxes the crystal by its own method. Runs on elements and free atoms, which many crystals share, are mostly left out too. Machines differ, so like runs' times can differ severalfold. K-points are counted before symmetry."], "measured": [{"quantity": "volume", "value": 12.97, "conditions": "at 295 K", "source": "Duhlev, Acta Crystallographica C, 1994; COD 2010095"}, {"quantity": "a", "value": 8.29, "conditions": "at 295 K", "source": "Duhlev, Acta Crystallographica C, 1994; COD 2010095"}, {"quantity": "c", "value": 23.53, "conditions": "at 295 K", "source": "Duhlev, Acta Crystallographica C, 1994; COD 2010095"}], "calculated": {"the local density approximation": [{"method": "LDA", "program": "our DFT code", "values": {"volume": 12.86, "a": 8.285, "c": 23.363}, "minus_measured": {"volume": -0.11, "a": -0.005, "c": -0.167}, "volume_above_measured_percent": -0.8, "vCPU_hours": 0.19, "longest_run": "Our DFT code, LDA single point (36 atoms, 108 k-points): 27 s on 4 vCPUs (AMD EPYC)"}], "GGAs": [{"method": "AM05", "program": "VASP 6.6.1", "values": {"volume": 13.31, "a": 8.386, "c": 23.599}, "minus_measured": {"volume": 0.34, "a": 0.096, "c": 0.069}, "volume_above_measured_percent": 2.6}, {"method": "BLYP", "program": "our DFT code", "values": {"volume": 13.87, "a": 8.508, "c": 23.891}, "minus_measured": {"volume": 0.9, "a": 0.218, "c": 0.361}, "volume_above_measured_percent": 6.9, "vCPU_hours": 0.22, "longest_run": "Our DFT code, BLYP single point (36 atoms, 108 k-points): 24 s on 4 vCPUs (AMD EPYC)"}, {"method": "PBE", "program": "our DFT code", "values": {"volume": 13.59, "a": 8.44, "c": 23.795}, "minus_measured": {"volume": 0.62, "a": 0.15, "c": 0.265}, "volume_above_measured_percent": 4.8, "vCPU_hours": 0.15, "longest_run": "Our DFT code, PBE single point (36 atoms, 108 k-points): 30 s on 4 vCPUs (AMD EPYC)"}, {"method": "PBEsol", "program": "our DFT code", "values": {"volume": 13.23, "a": 8.363, "c": 23.584}, "minus_measured": {"volume": 0.26, "a": 0.073, "c": 0.054}, "volume_above_measured_percent": 2.0, "vCPU_hours": 0.15, "longest_run": "Our DFT code, PBEsol single point (36 atoms, 108 k-points): 30 s on 4 vCPUs (AMD EPYC)"}, {"method": "revPBE", "program": "our DFT code", "values": {"volume": 13.87, "a": 8.5, "c": 23.939}, "minus_measured": {"volume": 0.9, "a": 0.21, "c": 0.409}, "volume_above_measured_percent": 6.9, "vCPU_hours": 0.22, "longest_run": "Our DFT code, revPBE single point (36 atoms, 108 k-points): 29 s on 4 vCPUs (AMD EPYC)"}, {"method": "RPBE", "program": "our DFT code", "values": {"volume": 13.95, "a": 8.516, "c": 23.994}, "minus_measured": {"volume": 0.98, "a": 0.226, "c": 0.464}, "volume_above_measured_percent": 7.6, "vCPU_hours": 0.28, "longest_run": "Our DFT code, RPBE single point (36 atoms, 108 k-points): 25 s on 4 vCPUs (AMD EPYC)"}, {"method": "PBEsol, at 300 K with vibrations, on the crystal relaxed again in that", "program": "Our DFT code; the learned potential PET-OMAD; the learned potential PET-MAD; the learned potential PET-OMat", "relaxed_again_from": "r²SCAN", "calculation": "quasi-harmonic phonons", "notes": ["Learned potentials only chose its wavevectors and screened its stability."], "values": {"volume": 13.29}, "details": {"volume": "and 13.23 without them"}, "minus_measured": {"volume": 0.32}, "vCPU_hours": 13, "longest_run": "Our DFT code, PBEsol single point (72 atoms, 18 k-points): 50 s on 16 vCPUs (AMD EPYC)"}], "GGAs with dispersion forces": [{"method": "BEEF-vdW", "program": "VASP 6.6.1", "values": {"volume": 13.58, "a": 8.417, "c": 23.908}, "minus_measured": {"volume": 0.61, "a": 0.127, "c": 0.378}, "volume_above_measured_percent": 4.7}, {"method": "optB86b-vdW", "program": "VASP 6.6.1", "values": {"volume": 13.28, "a": 8.344, "c": 23.788}, "minus_measured": {"volume": 0.31, "a": 0.054, "c": 0.258}, "volume_above_measured_percent": 2.4}, {"method": "optB88-vdW", "program": "VASP 6.6.1", "values": {"volume": 13.34, "a": 8.36, "c": 23.803}, "minus_measured": {"volume": 0.37, "a": 0.07, "c": 0.273}, "volume_above_measured_percent": 2.9}, {"method": "PBE+D3", "program": "our DFT code", "values": {"volume": 13.34, "a": 8.366, "c": 23.77}, "minus_measured": {"volume": 0.37, "a": 0.076, "c": 0.24}, "volume_above_measured_percent": 2.9, "vCPU_hours": 0.18, "longest_run": "Our DFT code, PBE+D3 single point (36 atoms, 108 k-points): 30 s on 4 vCPUs (AMD EPYC)"}, {"method": "rev-vdW-DF2", "program": "VASP 6.6.1", "values": {"volume": 13.31, "a": 8.357, "c": 23.774}, "minus_measured": {"volume": 0.34, "a": 0.067, "c": 0.244}, "volume_above_measured_percent": 2.7}, {"method": "revPBE+D3", "program": "our DFT code", "values": {"volume": 13.35, "a": 8.344, "c": 23.912}, "minus_measured": {"volume": 0.38, "a": 0.054, "c": 0.382}, "volume_above_measured_percent": 2.9, "vCPU_hours": 0.15, "longest_run": "Our DFT code, revPBE+D3 single point (36 atoms, 108 k-points): 26 s on 4 vCPUs (AMD EPYC)"}, {"method": "rVV10", "program": "VASP 6.6.1", "values": {"volume": 13.53, "a": 8.407, "c": 23.879}, "minus_measured": {"volume": 0.56, "a": 0.117, "c": 0.349}, "volume_above_measured_percent": 4.4}, {"method": "vdW-DF-cx", "program": "VASP 6.6.1", "values": {"volume": 13.24, "a": 8.338, "c": 23.75}, "minus_measured": {"volume": 0.27, "a": 0.048, "c": 0.22}, "volume_above_measured_percent": 2.1}, {"method": "vdW-DF2", "program": "VASP 6.6.1", "values": {"volume": 13.88, "a": 8.482, "c": 24.06}, "minus_measured": {"volume": 0.91, "a": 0.192, "c": 0.53}, "volume_above_measured_percent": 7.0}, {"method": "vdW-DF3-opt2", "program": "VASP 6.6.1", "values": {"volume": 13.27, "a": 8.349, "c": 23.744}, "minus_measured": {"volume": 0.3, "a": 0.059, "c": 0.214}, "volume_above_measured_percent": 2.3}], "meta-GGAs": [{"method": "LAK", "program": "VASP 6.6.1", "values": {"volume": 13.24, "a": 8.35, "c": 23.684}, "minus_measured": {"volume": 0.27, "a": 0.06, "c": 0.154}, "volume_above_measured_percent": 2.1}, {"method": "MS2", "program": "VASP 6.6.1", "values": {"volume": 13.17, "a": 8.341, "c": 23.603}, "minus_measured": {"volume": 0.2, "a": 0.051, "c": 0.073}, "volume_above_measured_percent": 1.6}, {"method": "revTPSS", "program": "VASP 6.6.1", "values": {"volume": 13.41, "a": 8.397, "c": 23.709}, "minus_measured": {"volume": 0.44, "a": 0.107, "c": 0.179}, "volume_above_measured_percent": 3.4}, {"method": "r²SCAN", "program": "our DFT code", "values": {"volume": 13.18, "a": 8.335, "c": 23.659}, "minus_measured": {"volume": 0.21, "a": 0.045, "c": 0.129}, "volume_above_measured_percent": 1.6, "vCPU_hours": 0.23, "longest_run": "Our DFT code, r²SCAN single point (36 atoms, 25 k-points, spin-polarised): 21 s on 4 vCPUs (AMD EPYC)"}, {"method": "r²SCAN", "program": "VASP 6.6.1", "values": {"volume": 13.16, "a": 8.331, "c": 23.647}, "minus_measured": {"volume": 0.19, "a": 0.041, "c": 0.117}, "volume_above_measured_percent": 1.5}, {"method": "r²SCAN+D3", "program": "our DFT code", "values": {"volume": 13.07, "a": 8.306, "c": 23.634}, "minus_measured": {"volume": 0.1, "a": 0.016, "c": 0.104}, "volume_above_measured_percent": 0.8, "vCPU_hours": 0.26, "longest_run": "Our DFT code, r²SCAN+D3 single point (36 atoms, 25 k-points, spin-polarised): 25 s on 4 vCPUs (AMD EPYC)"}, {"method": "r²SCAN+D4", "program": "our DFT code", "values": {"volume": 13.09, "a": 8.311, "c": 23.634}, "minus_measured": {"volume": 0.12, "a": 0.021, "c": 0.104}, "volume_above_measured_percent": 1.0, "vCPU_hours": 0.23, "longest_run": "Our DFT code, r²SCAN+D4 single point with band energies (36 atoms, 25 k-points, bands at 7 k-points): 20 s on 4 vCPUs (AMD EPYC)"}, {"method": "r²SCAN+rVV10", "program": "our DFT code", "values": {"volume": 13.07, "a": 8.3, "c": 23.657}, "minus_measured": {"volume": 0.1, "a": 0.01, "c": 0.127}, "volume_above_measured_percent": 0.8, "vCPU_hours": 0.28, "longest_run": "Our DFT code, r²SCAN+rVV10 single point with band energies (36 atoms, 25 k-points, bands at 36 k-points): 23 s on 16 vCPUs (AMD EPYC)"}, {"method": "r²SCAN, at 300 K with vibrations", "program": "Our DFT code; the learned potential PET-OMAD; the learned potential PET-MAD; the learned potential PET-OMat", "structure_from": "r²SCAN", "calculation": "quasi-harmonic phonons", "notes": ["Learned potentials only chose its wavevectors and screened its stability."], "values": {"volume": 13.24}, "details": {"volume": "and 13.18 without them"}, "minus_measured": {"volume": 0.27}, "vCPU_hours": 21, "longest_run": "Our DFT code, r²SCAN single point (72 atoms, 18 k-points): 2.2 min on 16 vCPUs (AMD EPYC)"}], "hybrid functionals": [{"method": "B3LYP", "program": "our DFT code", "values": {"volume": 13.38, "a": 8.401, "c": 23.642}, "minus_measured": {"volume": 0.41, "a": 0.111, "c": 0.112}, "volume_above_measured_percent": 3.2, "vCPU_hours": 0.68, "longest_run": "Our DFT code, B3LYP relaxation (36 atoms, 2×2×2 k-mesh, 8 steps): 41 s on 16 vCPUs (AMD EPYC)"}, {"method": "HSE06", "program": "our DFT code", "values": {"volume": 13.13, "a": 8.34, "c": 23.547}, "minus_measured": {"volume": 0.16, "a": 0.05, "c": 0.017}, "volume_above_measured_percent": 1.3, "vCPU_hours": 0.6, "longest_run": "Our DFT code, HSE06 relaxation (36 atoms, 2×2×2 k-mesh, 7 steps): 38 s on 16 vCPUs (AMD EPYC)"}, {"method": "HSE06+D3", "program": "our DFT code", "values": {"volume": 12.88, "a": 8.267, "c": 23.51}, "minus_measured": {"volume": -0.09, "a": -0.023, "c": -0.02}, "volume_above_measured_percent": -0.6, "vCPU_hours": 0.54, "longest_run": "Our DFT code, HSE06 single point with band energies (36 atoms, 16 k-points, bands at 3 k-points): 34 s on 16 vCPUs (AMD EPYC)"}, {"method": "HSEsol", "program": "our DFT code", "values": {"volume": 12.89, "a": 8.289, "c": 23.397}, "minus_measured": {"volume": -0.08, "a": -0.001, "c": -0.133}, "volume_above_measured_percent": -0.6, "vCPU_hours": 1.8, "longest_run": "Our DFT code, HSEsol relaxation (36 atoms, 2×2×2 k-mesh, 8 steps): 4.3 min on 16 vCPUs (AMD EPYC)"}, {"method": "PBE0", "program": "our DFT code", "values": {"volume": 13.12, "a": 8.337, "c": 23.543}, "minus_measured": {"volume": 0.15, "a": 0.047, "c": 0.013}, "volume_above_measured_percent": 1.2, "vCPU_hours": 0.69, "longest_run": "Our DFT code, PBE0 relaxation (36 atoms, 2×2×2 k-mesh, 7 steps): 49 s on 16 vCPUs (AMD EPYC)"}, {"method": "r²SCAN0", "program": "our DFT code", "values": {"volume": 12.91, "a": 8.277, "c": 23.494}, "minus_measured": {"volume": -0.06, "a": -0.013, "c": -0.036}, "volume_above_measured_percent": -0.5, "vCPU_hours": 0.61, "longest_run": "Our DFT code, r²SCAN0 relaxation (36 atoms, 2×2×2 k-mesh, 6 steps): 43 s on 16 vCPUs (AMD EPYC)"}, {"method": "r²SCANh", "program": "our DFT code", "values": {"volume": 13.06, "a": 8.31, "c": 23.588}, "minus_measured": {"volume": 0.09, "a": 0.02, "c": 0.058}, "volume_above_measured_percent": 0.7, "vCPU_hours": 0.54, "longest_run": "Our DFT code, r²SCANh single point with band energies (36 atoms, 16 k-points, bands at 4 k-points): 33 s on 16 vCPUs (AMD EPYC)"}]}, "without_a_value": [{"methods": ["SCAN in VASP"], "why": "Our set-up doesn't run it."}, {"methods": ["OFR2 in VASP"], "why": "Our set-up doesn't run it."}, {"methods": ["AFQMC on the volume, on r²SCAN in our DFT code"], "why": "Our set-up doesn't run it: Its cell has over 168 electrons to be walked, which is too many for the memory that a run is given here."}]}